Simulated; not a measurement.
{"formula": "LaPO4", "space_group": "P2_1/c", "property": "thermal expansion", "units": {"mean linear thermal expansion": "10⁻⁶/K"}, "notes": ["The starting structure is a measured one from the Crystallography Open Database, with 24 atoms in the primitive cell.", "A method without structure_from relaxed the crystal itself. Its time sums all of its runs on this crystal, with any search of magnetic orders. A method with structure_from starts from that ground state, whose runs its time leaves out, and so does one with relaxed_again_from, which then relaxes the crystal by its own method. Runs on elements and free atoms, which many crystals share, are mostly left out too. Machines differ, so like runs' times can differ severalfold. K-points are counted before symmetry."], "notes_on_several_methods": [{"methods": "all", "note": "This first-order formula was chosen here over the full quasi-harmonic one because it matched measured expansions better, and this crystal may have been among those compared."}], "measured": [{"quantity": "mean linear thermal expansion", "value": 10, "conditions": "from 293 to 1,273 K", "source": "quoted by Chong et al., RSC Advances, 2024"}], "calculated": {"learned potentials": [{"method": "PET-MAD, quasi-harmonic to first order, on a structure that the potential relaxed and DFT didn't", "program": "the learned potential PET-MAD", "relaxed_again_from": "r²SCAN", "calculation": "quasi-harmonic phonons in a learned potential", "qualified_as": {"mean linear thermal expansion": "a mean over directions"}, "values": {"mean linear thermal expansion": 9.38}, "minus_measured": {"mean linear thermal expansion": -0.62}, "vCPU_hours": 0.47, "longest_run": "The learned potential PET-MAD, relaxation, and quasi-harmonic phonons in supercells (24-atom unit cell): 6.6 min on 4 vCPUs (AMD EPYC)"}, {"method": "PET-OMat, quasi-harmonic to first order, on a structure that the potential relaxed and DFT didn't", "program": "the learned potential PET-OMat", "relaxed_again_from": "r²SCAN", "calculation": "quasi-harmonic phonons in a learned potential", "qualified_as": {"mean linear thermal expansion": "a mean over directions"}, "values": {"mean linear thermal expansion": 10.9}, "minus_measured": {"mean linear thermal expansion": 0.9}, "vCPU_hours": 0.31, "longest_run": "The learned potential PET-OMat, relaxation, and quasi-harmonic phonons in supercells (24-atom unit cell): 4.4 min on 4 vCPUs (AMD EPYC)"}], "GGAs": [{"method": "PBEsol, quasi-harmonic to first order, on the crystal relaxed again in that", "program": "The DFT code; the learned potential PET-MAD; the learned potential PET-OMat", "relaxed_again_from": "r²SCAN", "calculation": "quasi-harmonic phonons", "qualified_as": {"mean linear thermal expansion": "a mean over directions"}, "notes": ["Learned potentials only chose its wavevectors and screened its stability."], "values": {"mean linear thermal expansion": 9.56}, "minus_measured": {"mean linear thermal expansion": -0.44}, "vCPU_hours": 5.2, "longest_run": "PBEsol single point (24 atoms, 126 k-points): 48 s on 4 vCPUs (Intel Xeon)"}], "meta-GGAs": [{"method": "r²SCAN, quasi-harmonic to first order", "program": "The DFT code; the learned potential PET-MAD; the learned potential PET-OMat", "structure_from": "r²SCAN", "calculation": "quasi-harmonic phonons", "qualified_as": {"mean linear thermal expansion": "a mean over directions"}, "notes": ["Learned potentials only chose its wavevectors and screened its stability."], "values": {"mean linear thermal expansion": 9.14}, "minus_measured": {"mean linear thermal expansion": -0.86}, "vCPU_hours": 11, "longest_run": "r²SCAN single point (48 atoms, 3×3×3 k-mesh): 3.0 min on 16 vCPUs (Intel Xeon)"}]}, "without_a_value": [{"methods": ["quasi-harmonic phonons in a learned potential (potential: PET-OMAD), on r²SCAN"]}]}